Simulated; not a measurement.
{"formula": "TlCr5Se8", "space_group": "C2/m", "property": "cell", "units": {"volume": "Å³ per atom", "a": "Å", "b": "Å", "c": "Å", "β": "degrees"}, "notes": ["The measured volume is a single paper's, mostly at room temperature, and other papers' can differ from it by 1 or 2%.", "A calculated cell leaves out zero-point and thermal expansion, unless its method names them.", "The starting structure is a measured one from the Crystallography Open Database, with 14 atoms in the primitive cell.", "The ground states with a U are in PBE+U (U = 2.8 eV on Cr).", "Each ground state has the lowest of a few collinear magnetic orders, which needn't be the real crystal's.", "The measured cell has been carried to the calculated one's setting, which needn't be its paper's.", "A method without structure_from relaxed the crystal itself. Its time sums all of its runs on this crystal, with any search of magnetic orders. A method with structure_from starts from that ground state, whose runs its time leaves out, and so does one with relaxed_again_from, which then relaxes the crystal by its own method. Runs on elements and free atoms, which many crystals share, are mostly left out too. Machines differ, so like runs' times can differ severalfold. K-points are counted before symmetry."], "caution": "Some of these results are doubtful; see the notes after them.", "measured": [{"quantity": "volume", "value": 20.76, "conditions": "at an unlisted temperature", "source": "Klepp and Boller, Journal of Solid State Chemistry 48, 388, 1983; COD 1536714"}, {"quantity": "a", "value": 18.699, "conditions": "at an unlisted temperature", "source": "Klepp and Boller, Journal of Solid State Chemistry 48, 388, 1983; COD 1536714"}, {"quantity": "b", "value": 3.594, "conditions": "at an unlisted temperature", "source": "Klepp and Boller, Journal of Solid State Chemistry 48, 388, 1983; COD 1536714"}, {"quantity": "c", "value": 8.942, "conditions": "at an unlisted temperature", "source": "Klepp and Boller, Journal of Solid State Chemistry 48, 388, 1983; COD 1536714"}, {"quantity": "β", "value": 104.7, "conditions": "at an unlisted temperature", "source": "Klepp and Boller, Journal of Solid State Chemistry 48, 388, 1983; COD 1536714"}], "calculated": {"the local density approximation": [{"method": "LDA", "program": "our DFT code", "values": {"volume": 18.4}, "minus_measured": {"volume": -2.36}, "volume_above_measured_percent": -11.4, "magnetic_order": "antiferromagnetic, undecided", "vCPU_hours": 9.8, "longest_run": "Our DFT code, LDA single point with band energies (28 atoms, 240 k-points, bands at 15 k-points, spin-polarised): 2.9 min on 16 vCPUs (Intel Xeon)", "notes_on_the_results": {"notes": ["Its relaxed structure has space group P1."]}}], "GGAs": [{"method": "AM05", "program": "VASP 6.6.1", "notes": ["The ground state's runs didn't search the filling of the open d or f shell, so a state of lower energy, perhaps with a gap, may have been missed."], "values": {"volume": 19.82, "a": 18.172, "b": 3.588, "c": 8.781, "β": 104.2}, "minus_measured": {"volume": -0.94, "a": -0.527, "b": -0.006, "c": -0.161, "β": -0.5}, "volume_above_measured_percent": -4.5, "magnetic_order": "antiferromagnetic, undecided"}, {"method": "BLYP", "program": "our DFT code", "values": {"volume": 23.44, "a": 19.56, "b": 3.761, "c": 9.295, "β": 106.31}, "minus_measured": {"volume": 2.68, "a": 0.861, "b": 0.167, "c": 0.353, "β": 1.61}, "volume_above_measured_percent": 12.9, "magnetic_order": "antiferromagnetic", "vCPU_hours": 3.1, "longest_run": "Our DFT code, BLYP single point (14 atoms, 60 k-points, spin-polarised, light settings): 61 s on 4 vCPUs (Intel Xeon)"}, {"method": "PBE", "program": "VASP 6.6.1", "values": {"volume": 21.29, "a": 18.676, "b": 3.667, "c": 8.995, "β": 104.58}, "minus_measured": {"volume": 0.53, "a": -0.023, "b": 0.073, "c": 0.053, "β": -0.12}, "volume_above_measured_percent": 2.6, "magnetic_order": "antiferromagnetic"}, {"method": "PBE", "program": "our DFT code", "values": {"volume": 21.26, "a": 18.668, "b": 3.665, "c": 8.991, "β": 104.57}, "minus_measured": {"volume": 0.5, "a": -0.031, "b": 0.071, "c": 0.049, "β": -0.13}, "volume_above_measured_percent": 2.4, "magnetic_order": "antiferromagnetic", "vCPU_hours": 6.4, "longest_run": "Our DFT code, PBE single point with band energies (28 atoms, 240 k-points, bands at 35 k-points, spin-polarised): 1.8 min on 16 vCPUs (Intel Xeon)"}, {"method": "PBEsol", "program": "our DFT code", "values": {"volume": 19.54}, "minus_measured": {"volume": -1.22}, "volume_above_measured_percent": -5.9, "magnetic_order": "ferrimagnetic", "vCPU_hours": 7.9, "longest_run": "Our DFT code, PBEsol relaxation (28 atoms, 240 k-points, spin-polarised, 2 steps): 2.0 min on 16 vCPUs (Intel Xeon)"}, {"method": "PBEsol", "program": "VASP 6.6.1", "values": {"volume": 19.57}, "minus_measured": {"volume": -1.19}, "volume_above_measured_percent": -5.7, "magnetic_order": "ferrimagnetic, undecided"}, {"method": "revPBE", "program": "our DFT code", "values": {"volume": 22.51, "a": 19.298, "b": 3.715, "c": 9.148, "β": 106.05}, "minus_measured": {"volume": 1.75, "a": 0.599, "b": 0.121, "c": 0.206, "β": 1.35}, "volume_above_measured_percent": 8.4, "magnetic_order": "antiferromagnetic", "vCPU_hours": 2.9, "longest_run": "Our DFT code, revPBE single point with band energies (28 atoms, 75 k-points, bands at 83 k-points, spin-polarised): 67 s on 16 vCPUs (AMD EPYC)"}, {"method": "RPBE", "program": "our DFT code", "values": {"volume": 22.83, "a": 19.386, "b": 3.728, "c": 9.21, "β": 106.19}, "minus_measured": {"volume": 2.07, "a": 0.687, "b": 0.134, "c": 0.268, "β": 1.49}, "volume_above_measured_percent": 10.0, "magnetic_order": "antiferromagnetic", "vCPU_hours": 2.5, "longest_run": "Our DFT code, RPBE single point with band energies (28 atoms, 75 k-points, bands at 83 k-points, spin-polarised): 62 s on 16 vCPUs (AMD EPYC)"}], "GGAs with dispersion forces": [{"method": "BEEF-vdW", "program": "VASP 6.6.1", "notes": ["The ground state's runs didn't search the filling of the open d or f shell, so a state of lower energy, perhaps with a gap, may have been missed."], "values": {"volume": 22.51, "a": 19.168, "b": 3.714, "c": 9.178, "β": 105.25}, "minus_measured": {"volume": 1.75, "a": 0.469, "b": 0.12, "c": 0.236, "β": 0.55}, "volume_above_measured_percent": 8.4, "magnetic_order": "ferromagnetic, undecided"}, {"method": "optB86b-vdW", "program": "VASP 6.6.1", "values": {"volume": 20.42}, "minus_measured": {"volume": -0.34}, "volume_above_measured_percent": -1.6, "magnetic_order": "ferrimagnetic, undecided"}, {"method": "optB88-vdW", "program": "VASP 6.6.1", "values": {"volume": 21.04, "a": 18.762, "b": 3.664, "c": 8.864, "β": 104.81}, "minus_measured": {"volume": 0.28, "a": 0.063, "b": 0.07, "c": -0.078, "β": 0.11}, "volume_above_measured_percent": 1.4, "magnetic_order": "ferrimagnetic, undecided"}, {"method": "PBE+D3", "program": "our DFT code", "caution": "Some of these results are doubtful; see the notes after them.", "values": {"volume": 21.0, "a": 18.39, "b": 3.653, "c": 9.023, "β": 104.07}, "minus_measured": {"volume": 0.24, "a": -0.309, "b": 0.059, "c": 0.081, "β": -0.63}, "volume_above_measured_percent": 1.1, "magnetic_order": "antiferromagnetic", "vCPU_hours": 5.5, "longest_run": "Our DFT code, PBE+D3 relaxation (28 atoms, 36 k-points, spin-polarised, 7 steps): 2.0 min on 16 vCPUs (Intel Xeon)"}, {"method": "rev-vdW-DF2", "program": "VASP 6.6.1", "values": {"volume": 20.45}, "minus_measured": {"volume": -0.31}, "volume_above_measured_percent": -1.5, "magnetic_order": "ferrimagnetic, undecided"}, {"method": "revPBE+D3", "program": "our DFT code", "caution": "Some of these results are doubtful; see the notes after them.", "values": {"volume": 20.96, "a": 18.302, "b": 3.652, "c": 9.044, "β": 103.92}, "minus_measured": {"volume": 0.2, "a": -0.397, "b": 0.058, "c": 0.102, "β": -0.78}, "volume_above_measured_percent": 0.9, "magnetic_order": "antiferromagnetic, undecided", "vCPU_hours": 6.8, "longest_run": "Our DFT code, revPBE+D3 relaxation (14 atoms, 480 k-points, spin-polarised, 2 steps): 2.1 min on 16 vCPUs (Intel Xeon)"}, {"method": "rVV10", "program": "VASP 6.6.1", "values": {"volume": 21.52}, "minus_measured": {"volume": 0.76}, "volume_above_measured_percent": 3.6, "magnetic_order": "ferrimagnetic, undecided"}, {"method": "vdW-DF-cx", "program": "VASP 6.6.1", "values": {"volume": 19.95}, "minus_measured": {"volume": -0.81}, "volume_above_measured_percent": -3.9, "magnetic_order": "ferrimagnetic, undecided"}, {"method": "vdW-DF2", "program": "VASP 6.6.1", "values": {"volume": 23.96, "a": 19.554, "b": 3.795, "c": 9.375, "β": 105.38}, "minus_measured": {"volume": 3.2, "a": 0.855, "b": 0.201, "c": 0.433, "β": 0.68}, "volume_above_measured_percent": 15.4, "magnetic_order": "ferromagnetic, undecided"}, {"method": "vdW-DF3-opt2", "program": "VASP 6.6.1", "values": {"volume": 20.27}, "minus_measured": {"volume": -0.49}, "volume_above_measured_percent": -2.4, "magnetic_order": "ferrimagnetic, undecided"}], "meta-GGAs": [{"method": "LAK", "program": "VASP 6.6.1", "values": {"volume": 22.95, "a": 19.282, "b": 3.731, "c": 9.267, "β": 105.42}, "minus_measured": {"volume": 2.19, "a": 0.583, "b": 0.137, "c": 0.325, "β": 0.72}, "volume_above_measured_percent": 10.5, "magnetic_order": "ferromagnetic"}, {"method": "MS2", "program": "VASP 6.6.1", "values": {"volume": 21.01}, "minus_measured": {"volume": 0.25}, "volume_above_measured_percent": 1.2, "magnetic_order": "ferrimagnetic, undecided"}, {"method": "OFR2", "program": "VASP 6.6.1", "values": {"volume": 20.27, "a": 18.369, "b": 3.61, "c": 8.835, "β": 104.31}, "minus_measured": {"volume": -0.49, "a": -0.33, "b": 0.016, "c": -0.107, "β": -0.39}, "volume_above_measured_percent": -2.4, "magnetic_order": "antiferromagnetic"}, {"method": "revTPSS", "program": "VASP 6.6.1", "values": {"volume": 20.46, "a": 18.551, "b": 3.617, "c": 8.829, "β": 104.78}, "minus_measured": {"volume": -0.3, "a": -0.148, "b": 0.023, "c": -0.113, "β": 0.08}, "volume_above_measured_percent": -1.5, "magnetic_order": "ferrimagnetic, undecided"}, {"method": "r²SCAN", "program": "our DFT code", "values": {"volume": 21.74, "a": 18.949, "b": 3.665, "c": 9.089, "β": 105.32}, "minus_measured": {"volume": 0.98, "a": 0.25, "b": 0.071, "c": 0.147, "β": 0.62}, "volume_above_measured_percent": 4.7, "magnetic_order": "ferromagnetic", "vCPU_hours": 3.8, "longest_run": "Our DFT code, r²SCAN single point (56 atoms, 36 k-points, spin-polarised, light settings): 1.7 min on 16 vCPUs (AMD EPYC)"}, {"method": "r²SCAN", "program": "VASP 6.6.1", "values": {"volume": 21.75, "a": 18.945, "b": 3.665, "c": 9.095, "β": 105.33}, "minus_measured": {"volume": 0.99, "a": 0.246, "b": 0.071, "c": 0.153, "β": 0.63}, "volume_above_measured_percent": 4.8, "magnetic_order": "ferromagnetic"}, {"method": "r²SCAN", "program": "ABINIT 10.8.3", "values": {"volume": 21.77, "a": 18.954, "b": 3.667, "c": 9.091, "β": 105.28}, "minus_measured": {"volume": 1.01, "a": 0.255, "b": 0.073, "c": 0.149, "β": 0.58}, "volume_above_measured_percent": 4.9, "magnetic_order": "ferromagnetic"}, {"method": "r²SCAN+D3", "program": "our DFT code", "caution": "Some of these results are doubtful; see the notes after them.", "values": {"volume": 21.29, "a": 18.764, "b": 3.648, "c": 9.01, "β": 104.83}, "minus_measured": {"volume": 0.53, "a": 0.065, "b": 0.054, "c": 0.068, "β": 0.13}, "volume_above_measured_percent": 2.6, "magnetic_order": "ferromagnetic", "vCPU_hours": 3.4, "longest_run": "Our DFT code, r²SCAN+D3 single point (56 atoms, 36 k-points, spin-polarised, light settings): 59 s on 16 vCPUs (AMD EPYC)"}, {"method": "r²SCAN+D4", "program": "our DFT code", "values": {"volume": 21.69, "a": 18.806, "b": 3.675, "c": 9.088, "β": 104.77}, "minus_measured": {"volume": 0.93, "a": 0.107, "b": 0.081, "c": 0.146, "β": 0.07}, "volume_above_measured_percent": 4.5, "magnetic_order": "ferromagnetic, undecided", "vCPU_hours": 3.3, "longest_run": "Our DFT code, r²SCAN+D4 relaxation (14 atoms, 80 k-points, spin-polarised, 14 steps): 91 s on 16 vCPUs (AMD EPYC)"}, {"method": "r²SCAN+rVV10", "program": "our DFT code", "values": {"volume": 21.28, "a": 18.8, "b": 3.647, "c": 8.996, "β": 104.94}, "minus_measured": {"volume": 0.52, "a": 0.101, "b": 0.053, "c": 0.054, "β": 0.24}, "volume_above_measured_percent": 2.5, "magnetic_order": "ferromagnetic", "vCPU_hours": 2.9, "longest_run": "Our DFT code, r²SCAN+rVV10 single point (56 atoms, 36 k-points, spin-polarised, light settings): 52 s on 16 vCPUs (AMD EPYC)"}, {"method": "SCAN", "program": "VASP 6.6.1", "values": {"volume": 21.52, "a": 18.934, "b": 3.657, "c": 9.027, "β": 105.43}, "minus_measured": {"volume": 0.76, "a": 0.235, "b": 0.063, "c": 0.085, "β": 0.73}, "volume_above_measured_percent": 3.7, "magnetic_order": "antiferromagnetic, undecided"}], "functionals with a Hubbard U": [{"method": "PBE+U", "program": "our DFT code", "values": {"volume": 22.75, "a": 19.311, "b": 3.732, "c": 9.179, "β": 105.62}, "minus_measured": {"volume": 1.99, "a": 0.612, "b": 0.138, "c": 0.237, "β": 0.92}, "volume_above_measured_percent": 9.6, "magnetic_order": "ferromagnetic", "vCPU_hours": 3.3, "longest_run": "Our DFT code, PBE+U single point (14 atoms, 40 k-points, spin-polarised): 51 s on 4 vCPUs (Intel Xeon)"}], "hybrid functionals": [{"method": "B3LYP", "program": "our DFT code", "values": {"volume": 23.16, "a": 19.358, "b": 3.733, "c": 9.344, "β": 106.16}, "minus_measured": {"volume": 2.4, "a": 0.659, "b": 0.139, "c": 0.402, "β": 1.46}, "volume_above_measured_percent": 11.6, "magnetic_order": "ferromagnetic", "vCPU_hours": 14, "longest_run": "Our DFT code, B3LYP single point (28 atoms, 10 k-points, spin-polarised): 7.0 min on 32 vCPUs (Intel Xeon)"}, {"method": "HSE06", "program": "our DFT code", "values": {"volume": 21.85, "a": 18.98, "b": 3.667, "c": 9.124, "β": 105.57}, "minus_measured": {"volume": 1.09, "a": 0.281, "b": 0.073, "c": 0.182, "β": 0.87}, "volume_above_measured_percent": 5.2, "magnetic_order": "ferromagnetic", "vCPU_hours": 16, "longest_run": "Our DFT code, HSE06 single point (28 atoms, 10 k-points, spin-polarised): 10 min on 32 vCPUs (AMD EPYC)"}, {"method": "HSE06+D3", "program": "our DFT code", "caution": "Some of these results are doubtful; see the notes after them.", "values": {"volume": 20.97, "a": 18.563, "b": 3.638, "c": 8.98, "β": 104.48}, "minus_measured": {"volume": 0.21, "a": -0.136, "b": 0.044, "c": 0.038, "β": -0.22}, "volume_above_measured_percent": 1.0, "magnetic_order": "ferromagnetic", "vCPU_hours": 14, "longest_run": "Our DFT code, HSE06+D3 single point (28 atoms, 10 k-points, spin-polarised): 9.8 min on 32 vCPUs (Intel Xeon)"}, {"method": "HSEsol", "program": "our DFT code", "values": {"volume": 20.95, "a": 18.717, "b": 3.625, "c": 8.962, "β": 105.24}, "minus_measured": {"volume": 0.19, "a": 0.018, "b": 0.031, "c": 0.02, "β": 0.54}, "volume_above_measured_percent": 0.9, "magnetic_order": "ferromagnetic", "vCPU_hours": 33, "longest_run": "Our DFT code, HSEsol relaxation (28 atoms, 10 k-points, spin-polarised, 5 steps): 19 min on 32 vCPUs (AMD EPYC)"}, {"method": "PBE0", "program": "our DFT code", "values": {"volume": 21.82, "a": 18.969, "b": 3.665, "c": 9.122, "β": 105.54}, "minus_measured": {"volume": 1.06, "a": 0.27, "b": 0.071, "c": 0.18, "β": 0.84}, "volume_above_measured_percent": 5.1, "magnetic_order": "ferromagnetic", "vCPU_hours": 14, "longest_run": "Our DFT code, PBE0 single point (28 atoms, 10 k-points, spin-polarised): 11 min on 32 vCPUs (Intel Xeon)"}, {"method": "r²SCAN0", "program": "our DFT code", "values": {"volume": 21.8, "a": 18.941, "b": 3.663, "c": 9.125, "β": 105.42}, "minus_measured": {"volume": 1.04, "a": 0.242, "b": 0.069, "c": 0.183, "β": 0.72}, "volume_above_measured_percent": 5.0, "magnetic_order": "ferromagnetic", "vCPU_hours": 16, "longest_run": "Our DFT code, r²SCAN0 single point (28 atoms, 10 k-points, spin-polarised): 12 min on 32 vCPUs (Intel Xeon)"}, {"method": "r²SCANh", "program": "our DFT code", "values": {"volume": 21.78, "a": 18.944, "b": 3.667, "c": 9.104, "β": 105.37}, "minus_measured": {"volume": 1.02, "a": 0.245, "b": 0.073, "c": 0.162, "β": 0.67}, "volume_above_measured_percent": 4.9, "magnetic_order": "ferromagnetic", "vCPU_hours": 10, "longest_run": "Our DFT code, r²SCANh single point (28 atoms, 10 k-points, spin-polarised): 6.0 min on 32 vCPUs (AMD EPYC)"}]}, "without_a_value": [{"methods": ["r²SCAN-L in VASP"], "why": "It gave no result. The electrons settled in another state when the bands were calculated."}], "notes_on_the_results": {"notes_on_several_methods": [{"methods": ["PBEsol", "optB86b-vdW", "rev-vdW-DF2", "rVV10", "vdW-DF-cx", "vdW-DF3-opt2", "MS2"], "note": "Its relaxed structure has space group Cm."}, {"methods": ["PBE+D3", "revPBE+D3", "r²SCAN+D3", "HSE06+D3"], "note": "D3's coefficients change steeply with this crystal's size, which may have given it a false cell, energy, modulus or magnetic order."}]}}